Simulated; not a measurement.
{"formula": "CdF2", "space_group": "Fm-3m", "property": "thermal conductivity of the lattice", "units": {"thermal conductivity of the lattice": "W/(m K)"}, "notes": ["Defects scatter too, so a real sample's value tends to lie below a perfect crystal's.", "The starting structure is a measured one from the Crystallography Open Database, with 3 atoms in the primitive cell.", "A method without structure_from relaxed the crystal itself. Its time sums all of its runs on this crystal, with any search of magnetic orders. A method with structure_from starts from that ground state, whose runs its time leaves out, and so does one with relaxed_again_from, which then relaxes the crystal by its own method. Runs on elements and free atoms, which many crystals share, are mostly left out too. Machines differ, so like runs' times can differ severalfold. K-points are counted before symmetry."], "measured": [{"quantity": "thermal conductivity of the lattice", "value": 4.4, "conditions": "at 300 K, by steady-state longitudinal heat flow, on a single crystal", "source": "Popov et al., 2010"}], "calculated": {"other methods": [{"method": "Slack's formula on r²SCAN's elastic constants, at 300 K", "program": "dft", "structure_from": "r²SCAN", "calculation": "Christoffel's equation for sound", "notes": ["This is Slack's formula, with a Grüneisen parameter that is only guessed from Poisson's ratio. No scattering of phonons was calculated, and it is often over twofold off."], "values": {"thermal conductivity of the lattice": 3.92}, "minus_measured": {"thermal conductivity of the lattice": -0.48}, "vCPU_hours": 0.013, "longest_run": "r²SCAN relaxation in a fixed cell for the elastic constants (3 atoms, 8×8×8 k-mesh, 3 steps): 6 s on 4 vCPUs (Intel Xeon)"}]}}